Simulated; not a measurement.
{"formula": "MgCu2", "space_group": "Fd-3m", "property": "formation and cohesive energy", "units": {"formation energy": "eV per atom", "cohesive energy": "eV per atom"}, "notes": ["A measured enthalpy of formation is usually for about 298 K, and from the elements in their standard states. It includes zero-point motion and the heat that the compound and its elements take up from 0 K, which a calculated formation energy leaves out.", "The measured volume is a single paper's, mostly at room temperature, and other papers' can differ from it by 1 or 2%.", "The starting structure is a measured one from the Crystallography Open Database, with 6 atoms in the primitive cell.", "A method without structure_from relaxed the crystal itself. Its time sums all of its runs on this crystal, with any search of magnetic orders. A method with structure_from starts from that ground state, whose runs its time leaves out, and so does one with relaxed_again_from, which then relaxes the crystal by its own method. Runs on elements and free atoms, which many crystals share, are mostly left out too. Machines differ, so like runs' times can differ severalfold. K-points are counted before symmetry."], "measured": [{"quantity": "enthalpy of formation", "value": -0.12, "conditions": "by solution calorimetry in liquid aluminium, taken here to be of the form with space group Fd-3m", "source": "Gozdur et al., Journal of Magnesium and Alloys, 2025"}, {"quantity": "cohesive energy", "value": 2.96, "conditions": "as an enthalpy, which we made from the first enthalpy of formation above and the elements' measured enthalpies of atomisation at 298 K", "source": "for the elements, Cox et al., CODATA Key Values for Thermodynamics, 1989", "remark": "Vibrations, and the free atoms' spin–orbit coupling, usually put such a value below the cohesive energy that is calculated without them, most of all with light or with heavy elements."}], "calculated": {"learned potentials": [{"method": "MACE-MPA-0 (a learned potential that was trained on PBE), at its own relaxed structure and not DFT's", "program": "UPET 0.3.1; MACE 0.3.16; ASE 3.30", "values": {"formation energy": -0.144}, "minus_measured": {"formation energy": -0.024}, "vCPU_hours": 0.47, "longest_run": "The learned potentials MACE-MPA-0, PET-MAD, PET-OMat and PET-OMATPES, relaxation in each (32 atoms): 35 s on 4 vCPUs (AMD EPYC)", "time_is_shared_with": ["PET-MAD", "PET-OMATPES", "PET-OMat"]}, {"method": "PET-MAD (a learned potential that was trained on r²SCAN), at its own relaxed structure and not DFT's", "program": "UPET 0.3.1; MACE 0.3.16; ASE 3.30", "values": {"formation energy": -0.141}, "minus_measured": {"formation energy": -0.021}, "vCPU_hours": 0.47, "longest_run": "The learned potentials MACE-MPA-0, PET-MAD, PET-OMat and PET-OMATPES, relaxation in each (32 atoms): 35 s on 4 vCPUs (AMD EPYC)", "time_is_shared_with": ["PET-OMATPES", "PET-OMat", "MACE-MPA-0"]}, {"method": "PET-OMat (a learned potential that was trained on PBE), at its own relaxed structure and not DFT's", "program": "UPET 0.3.1; MACE 0.3.16; ASE 3.30", "values": {"formation energy": -0.141}, "minus_measured": {"formation energy": -0.021}, "vCPU_hours": 0.47, "longest_run": "The learned potentials MACE-MPA-0, PET-MAD, PET-OMat and PET-OMATPES, relaxation in each (32 atoms): 35 s on 4 vCPUs (AMD EPYC)", "time_is_shared_with": ["PET-MAD", "PET-OMATPES", "MACE-MPA-0"]}, {"method": "PET-OMATPES (a learned potential that was trained on r²SCAN), at its own relaxed structure and not DFT's", "program": "UPET 0.3.1; MACE 0.3.16; ASE 3.30", "values": {"formation energy": -0.137}, "minus_measured": {"formation energy": -0.017}, "vCPU_hours": 0.47, "longest_run": "The learned potentials MACE-MPA-0, PET-MAD, PET-OMat and PET-OMATPES, relaxation in each (32 atoms): 35 s on 4 vCPUs (AMD EPYC)", "time_is_shared_with": ["PET-MAD", "PET-OMat", "MACE-MPA-0"]}], "the local density approximation": [{"method": "LDA", "program": "our DFT code", "notes": ["Its PAW files were made for PBE, and in tests two programs' LDA formation energies typically differed by 0.01 eV per atom, and by 0.02 in oxides."], "values": {"formation energy": -0.145}, "minus_measured": {"formation energy": -0.025}, "volume_above_measured_percent": -7.5, "vCPU_hours": 0.049, "longest_run": "Our DFT code, LDA relaxation (6 atoms, 8×8×8 k-mesh, 4 steps): 11 s on 4 vCPUs (AMD EPYC)"}], "GGAs": [{"method": "AM05", "program": "VASP 6.6.1", "values": {"formation energy": -0.117}, "minus_measured": {"formation energy": 0.003}, "volume_above_measured_percent": -2.9}, {"method": "BLYP", "program": "our DFT code", "values": {"formation energy": -0.201}, "minus_measured": {"formation energy": -0.081}, "volume_above_measured_percent": 4.8, "vCPU_hours": 0.059, "longest_run": "Our DFT code, BLYP relaxation (6 atoms, 432 k-points, 5 steps): 15 s on 4 vCPUs (AMD EPYC)"}, {"method": "PBE", "program": "VASP 6.6.1", "values": {"formation energy": -0.149}, "minus_measured": {"formation energy": -0.029}, "volume_above_measured_percent": 1.4}, {"method": "PBE", "program": "our DFT code", "values": {"formation energy": -0.146}, "minus_measured": {"formation energy": -0.026}, "volume_above_measured_percent": 0.9, "vCPU_hours": 0.06, "longest_run": "Our DFT code, PBE relaxation (6 atoms, 432 k-points, 5 steps): 13 s on 4 vCPUs (Intel Xeon)"}, {"method": "PBEsol", "program": "our DFT code", "values": {"formation energy": -0.132}, "minus_measured": {"formation energy": -0.012}, "volume_above_measured_percent": -3.7, "vCPU_hours": 0.044, "longest_run": "Our DFT code, PBEsol relaxation (6 atoms, 432 k-points, 4 steps): 9 s on 4 vCPUs (AMD EPYC)"}, {"method": "PBEsol", "program": "VASP 6.6.1", "values": {"formation energy": -0.134}, "minus_measured": {"formation energy": -0.014}, "volume_above_measured_percent": -3.1}, {"method": "revPBE", "program": "our DFT code", "values": {"formation energy": -0.145}, "minus_measured": {"formation energy": -0.025}, "volume_above_measured_percent": 3.6, "vCPU_hours": 0.054, "longest_run": "Our DFT code, revPBE relaxation (6 atoms, 432 k-points, 5 steps): 14 s on 4 vCPUs (AMD EPYC)"}, {"method": "RPBE", "program": "our DFT code", "values": {"formation energy": -0.146}, "minus_measured": {"formation energy": -0.026}, "volume_above_measured_percent": 4.6, "vCPU_hours": 0.058, "longest_run": "Our DFT code, RPBE relaxation (6 atoms, 432 k-points, 5 steps): 14 s on 4 vCPUs (AMD EPYC)"}], "GGAs with dispersion forces": [{"method": "BEEF-vdW", "program": "VASP 6.6.1", "values": {"formation energy": -0.138}, "minus_measured": {"formation energy": -0.018}, "volume_above_measured_percent": 4.2}, {"method": "optB86b-vdW", "program": "VASP 6.6.1", "values": {"formation energy": -0.138}, "minus_measured": {"formation energy": -0.018}, "volume_above_measured_percent": -1.0}, {"method": "optB88-vdW", "program": "VASP 6.6.1", "values": {"formation energy": -0.162}, "minus_measured": {"formation energy": -0.042}, "volume_above_measured_percent": 0.4}, {"method": "PBE+D3", "program": "our DFT code", "values": {"formation energy": -0.132}, "minus_measured": {"formation energy": -0.012}, "volume_above_measured_percent": -4.7, "vCPU_hours": 0.056, "longest_run": "Our DFT code, PBE+D3 single point with band energies (6 atoms, 8×8×8 k-mesh, bands at 108 k-points): 11 s on 4 vCPUs (Intel Xeon)"}, {"method": "rev-vdW-DF2", "program": "VASP 6.6.1", "values": {"formation energy": -0.144}, "minus_measured": {"formation energy": -0.024}, "volume_above_measured_percent": -0.4}, {"method": "revPBE+D3", "program": "our DFT code", "values": {"formation energy": -0.112}, "minus_measured": {"formation energy": 0.008}, "volume_above_measured_percent": -7.3, "vCPU_hours": 0.058, "longest_run": "Our DFT code, revPBE+D3 relaxation (6 atoms, 432 k-points, 5 steps): 13 s on 4 vCPUs (AMD EPYC)"}, {"method": "rVV10", "program": "VASP 6.6.1", "values": {"formation energy": -0.141}, "minus_measured": {"formation energy": -0.021}, "volume_above_measured_percent": 2.2}, {"method": "vdW-DF-cx", "program": "VASP 6.6.1", "values": {"formation energy": -0.126}, "minus_measured": {"formation energy": -0.006}, "volume_above_measured_percent": -1.8}, {"method": "vdW-DF2", "program": "VASP 6.6.1", "values": {"formation energy": -0.18}, "minus_measured": {"formation energy": -0.06}, "volume_above_measured_percent": 8.5}, {"method": "vdW-DF3-opt2", "program": "VASP 6.6.1", "values": {"formation energy": -0.144}, "minus_measured": {"formation energy": -0.024}, "volume_above_measured_percent": -1.0}, {"method": "BEEF-vdW, with its ensemble's spread", "program": "VASP 6.6.1", "relaxed_again_from": "r²SCAN", "uncertainty_of_the_calculation": {"formation energy": 0.05}, "values": {"formation energy": -0.138}, "minus_measured": {"formation energy": -0.018}}], "meta-GGAs": [{"method": "LAK", "program": "VASP 6.6.1", "values": {"formation energy": -0.099}, "minus_measured": {"formation energy": 0.021}, "volume_above_measured_percent": 2.0}, {"method": "MS2", "program": "VASP 6.6.1", "values": {"formation energy": -0.128}, "minus_measured": {"formation energy": -0.008}, "volume_above_measured_percent": -3.3}, {"method": "OFR2", "program": "VASP 6.6.1", "notes": ["In our tests this functional took one or more elements, which it isn't run on, to energies that seem too low by over 0.1 eV per atom. A compound could do the same."], "values": {"formation energy": -0.123}, "minus_measured": {"formation energy": -0.003}, "volume_above_measured_percent": -4.3}, {"method": "revTPSS", "program": "VASP 6.6.1", "notes": ["In our tests this functional took one or more elements, which it isn't run on, to energies that seem too low by over 0.1 eV per atom. A compound could do the same."], "values": {"formation energy": -0.097}, "minus_measured": {"formation energy": 0.023}, "volume_above_measured_percent": -3.3}, {"method": "r²SCAN", "program": "our DFT code", "values": {"formation energy": -0.126, "cohesive energy": 3.29}, "minus_measured": {"formation energy": -0.006, "cohesive energy": 0.33}, "volume_above_measured_percent": -2.7, "vCPU_hours": 0.058, "longest_run": "Our DFT code, r²SCAN relaxation (6 atoms, 432 k-points, 3 steps): 13 s on 4 vCPUs (Intel Xeon Platinum 8488C)"}, {"method": "r²SCAN", "program": "VASP 6.6.1", "values": {"formation energy": -0.132, "cohesive energy": 3.3}, "minus_measured": {"formation energy": -0.012, "cohesive energy": 0.34}, "volume_above_measured_percent": -2.6}, {"method": "r²SCAN", "program": "ABINIT 10.8.3", "values": {"formation energy": -0.13}, "minus_measured": {"formation energy": -0.01}, "volume_above_measured_percent": -2.0}, {"method": "r²SCAN+D3", "program": "our DFT code", "values": {"formation energy": -0.12}, "minus_measured": {"formation energy": 0.0}, "volume_above_measured_percent": -5.1, "vCPU_hours": 0.099, "longest_run": "Our DFT code, r²SCAN+D3 relaxation (6 atoms, 432 k-points, 5 steps): 23 s on 4 vCPUs (AMD EPYC)"}, {"method": "r²SCAN+D4", "program": "our DFT code", "values": {"formation energy": -0.102}, "minus_measured": {"formation energy": 0.018}, "volume_above_measured_percent": -3.8, "vCPU_hours": 0.092, "longest_run": "Our DFT code, r²SCAN+D4 single point (6 atoms, 7×7×7 k-mesh, spin-polarised, light settings): 20 s on 4 vCPUs (AMD EPYC)"}, {"method": "r²SCAN+rVV10", "program": "our DFT code", "values": {"formation energy": -0.11, "cohesive energy": 3.47}, "minus_measured": {"formation energy": 0.01, "cohesive energy": 0.51}, "volume_above_measured_percent": -3.7, "vCPU_hours": 0.12, "longest_run": "Our DFT code, r²SCAN+rVV10 relaxation (6 atoms, 432 k-points, 4 steps): 30 s on 4 vCPUs (AMD EPYC)"}, {"method": "r²SCAN-L", "program": "VASP 6.6.1", "notes": ["In our tests this functional took one or more elements, which it isn't run on, to energies that seem too low by over 0.1 eV per atom. A compound could do the same."], "values": {"formation energy": -0.127}, "minus_measured": {"formation energy": -0.007}, "volume_above_measured_percent": -1.3}, {"method": "SCAN", "program": "VASP 6.6.1", "values": {"formation energy": -0.185}, "minus_measured": {"formation energy": -0.065}, "volume_above_measured_percent": -4.6}], "hybrid functionals": [{"method": "B3LYP", "program": "our DFT code", "values": {"formation energy": -0.181}, "minus_measured": {"formation energy": -0.061}, "volume_above_measured_percent": 4.9, "vCPU_hours": 0.53, "longest_run": "Our DFT code, B3LYP relaxation (6 atoms, 5×5×5 k-mesh, 5 steps): 1.7 min on 16 vCPUs (AMD EPYC)"}, {"method": "HSE06", "program": "our DFT code", "values": {"formation energy": -0.13}, "minus_measured": {"formation energy": -0.01}, "volume_above_measured_percent": 2.1, "vCPU_hours": 0.23, "longest_run": "Our DFT code, HSE06 relaxation (6 atoms, 5×5×5 k-mesh, 5 steps): 37 s on 16 vCPUs (AMD EPYC)"}, {"method": "HSE06+D3", "program": "our DFT code", "values": {"formation energy": -0.113}, "minus_measured": {"formation energy": 0.007}, "volume_above_measured_percent": -5.1, "vCPU_hours": 0.38, "longest_run": "Our DFT code, HSE06+D3 relaxation (6 atoms, 5×5×5 k-mesh, 4 steps): 58 s on 16 vCPUs (AMD EPYC)"}, {"method": "HSEsol", "program": "our DFT code", "values": {"formation energy": -0.124}, "minus_measured": {"formation energy": -0.004}, "volume_above_measured_percent": -1.5, "vCPU_hours": 0.37, "longest_run": "Our DFT code, HSEsol relaxation (6 atoms, 5×5×5 k-mesh, 4 steps): 69 s on 16 vCPUs (AMD EPYC)"}, {"method": "PBE0", "program": "our DFT code", "values": {"formation energy": -0.125}, "minus_measured": {"formation energy": -0.005}, "volume_above_measured_percent": 2.0, "vCPU_hours": 0.44, "longest_run": "Our DFT code, PBE0 relaxation (6 atoms, 5×5×5 k-mesh, 5 steps): 84 s on 16 vCPUs (AMD EPYC)"}, {"method": "r²SCAN0", "program": "our DFT code", "values": {"formation energy": -0.116}, "minus_measured": {"formation energy": 0.004}, "volume_above_measured_percent": -0.4, "vCPU_hours": 0.27, "longest_run": "Our DFT code, r²SCAN0 relaxation (6 atoms, 5×5×5 k-mesh, 4 steps): 46 s on 16 vCPUs (AMD EPYC)"}, {"method": "r²SCANh", "program": "our DFT code", "values": {"formation energy": -0.123}, "minus_measured": {"formation energy": -0.003}, "volume_above_measured_percent": -1.5, "vCPU_hours": 0.43, "longest_run": "Our DFT code, r²SCANh relaxation (6 atoms, 5×5×5 k-mesh, 4 steps): 82 s on 16 vCPUs (AMD EPYC)"}], "the RPA": [{"method": "RPA", "program": "VASP 6.6.1", "structure_from": "r²SCAN", "uncertainty_of_the_calculation": {"formation energy": 0.04, "cohesive energy": 0.08}, "notes": ["The RPA's orbitals, r²SCAN's and not PBEsol's, were chosen here partly because they matched measured energies and volumes slightly better, in tests that may have included this crystal."], "values": {"formation energy": -0.13, "cohesive energy": 2.75}, "minus_measured": {"formation energy": -0.01, "cohesive energy": -0.21}}]}, "without_a_value": [{"methods": ["AFQMC on cohesion, on r²SCAN in our DFT code"], "why": "Our set-up doesn't run it: As it's set up here, AFQMC walks closed shells at one k-point, so it takes only an insulator without moments, and this crystal isn't one."}, {"methods": ["diffusion Monte Carlo on cohesion, on r²SCAN in our DFT code"], "why": "Our set-up doesn't run it: As it's set up here, diffusion Monte Carlo takes only an insulator without moments, and this crystal isn't one."}]}